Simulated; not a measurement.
{"formula": "VMoO5", "space_group": "P4/n", "property": "cell", "units": {"volume": "Å³ per atom", "a": "Å", "c": "Å"}, "notes": ["The measured volume is a single paper's, mostly at room temperature, and other papers' can differ from it by 1 or 2%.", "A calculated cell leaves out zero-point and thermal expansion, unless its method names them.", "The starting structure is a measured one from the Crystallography Open Database, with 14 atoms in the primitive cell.", "Each ground state has the lowest of a few collinear magnetic orders, which needn't be the real crystal's.", "A method without structure_from relaxed the crystal itself. Its time sums all of its runs on this crystal, with any search of magnetic orders. A method with structure_from starts from that ground state, whose runs its time leaves out, and so does one with relaxed_again_from, which then relaxes the crystal by its own method. Runs on elements and free atoms, which many crystals share, are mostly left out too. Machines differ, so like runs' times can differ severalfold. K-points are counted before symmetry."], "caution": "Some of these results are doubtful; see the notes after them.", "measured": [{"quantity": "volume", "value": 13.3, "conditions": "at an unlisted temperature", "source": "Acta Chemica Scandinavica 20, 722, 1966; COD 1535988"}, {"quantity": "a", "value": 6.608, "conditions": "at an unlisted temperature", "source": "Acta Chemica Scandinavica 20, 722, 1966; COD 1535988"}, {"quantity": "c", "value": 4.265, "conditions": "at an unlisted temperature", "source": "Acta Chemica Scandinavica 20, 722, 1966; COD 1535988"}], "calculated": {"the local density approximation": [{"method": "LDA", "program": "our DFT code", "notes": ["The ground state's runs didn't search the filling of the open d or f shell, so a state of lower energy, perhaps with a gap, may have been missed."], "values": {"volume": 12.61, "a": 6.574, "c": 4.085}, "minus_measured": {"volume": -0.69, "a": -0.034, "c": -0.18}, "volume_above_measured_percent": -5.2, "magnetic_order": "antiferromagnetic", "vCPU_hours": 1.9, "longest_run": "Our DFT code, LDA relaxation (14 atoms, 72 k-points, spin-polarised, 9 steps): 59 s on 4 vCPUs (Intel Xeon)"}], "GGAs": [{"method": "AM05", "program": "VASP 6.6.1", "values": {"volume": 14.8}, "minus_measured": {"volume": 1.5}, "volume_above_measured_percent": 11.2, "magnetic_order": "antiferromagnetic"}, {"method": "BLYP", "program": "our DFT code", "caution": "Some of these results are doubtful; see the notes after them.", "values": {"volume": 16.39}, "minus_measured": {"volume": 3.09}, "volume_above_measured_percent": 23.2, "magnetic_order": "antiferromagnetic", "vCPU_hours": 1.4, "longest_run": "Our DFT code, BLYP single point with band energies (14 atoms, 160 k-points, bands at 13 k-points, spin-polarised): 38 s on 4 vCPUs (Intel Xeon)", "notes_on_the_results": {"notes": ["Its layers, chains or molecules are all but unbound in this functional, so its volume probably depends on where the relaxation stopped."]}}, {"method": "PBE", "program": "VASP 6.6.1", "values": {"volume": 15.23}, "minus_measured": {"volume": 1.93}, "volume_above_measured_percent": 14.5, "magnetic_order": "antiferromagnetic"}, {"method": "PBE", "program": "our DFT code", "values": {"volume": 15.18}, "minus_measured": {"volume": 1.88}, "volume_above_measured_percent": 14.1, "magnetic_order": "antiferromagnetic", "vCPU_hours": 1.4, "longest_run": "Our DFT code, PBE relaxation (28 atoms, 96 k-points, spin-polarised, 2 steps): 49 s on 16 vCPUs (Intel Xeon)"}, {"method": "PBEsol", "program": "our DFT code", "values": {"volume": 13.74}, "minus_measured": {"volume": 0.44}, "volume_above_measured_percent": 3.3, "magnetic_order": "antiferromagnetic", "vCPU_hours": 0.83, "longest_run": "Our DFT code, PBEsol relaxation (14 atoms, 72 k-points, spin-polarised, 9 steps): 55 s on 4 vCPUs (Intel Xeon)"}, {"method": "PBEsol", "program": "VASP 6.6.1", "values": {"volume": 13.75, "a": 6.599, "c": 4.419}, "minus_measured": {"volume": 0.45, "a": -0.009, "c": 0.154}, "volume_above_measured_percent": 3.3, "magnetic_order": "antiferromagnetic", "notes_on_the_results": {"notes": ["Its relaxed structure has space group P4/nmm, to within 0.1 Å."]}}, {"method": "revPBE", "program": "our DFT code", "caution": "Some of these results are doubtful; see the notes after them.", "values": {"volume": 17.79}, "minus_measured": {"volume": 4.49}, "volume_above_measured_percent": 33.7, "magnetic_order": "antiferromagnetic", "vCPU_hours": 1.3, "longest_run": "Our DFT code, revPBE relaxation (14 atoms, 48 k-points, spin-polarised, 12 steps): 67 s on 4 vCPUs (Intel Xeon)", "notes_on_the_results": {"notes": ["Its layers, chains or molecules are all but unbound in this functional, so its volume probably depends on where the relaxation stopped."]}}, {"method": "RPBE", "program": "our DFT code", "caution": "Some of these results are doubtful; see the notes after them.", "values": {"volume": 17.76}, "minus_measured": {"volume": 4.46}, "volume_above_measured_percent": 33.5, "magnetic_order": "antiferromagnetic", "vCPU_hours": 1.2, "longest_run": "Our DFT code, RPBE relaxation (14 atoms, 48 k-points, spin-polarised, 11 steps): 62 s on 4 vCPUs (Intel Xeon)", "notes_on_the_results": {"notes": ["Its layers, chains or molecules are all but unbound in this functional, so its volume probably depends on where the relaxation stopped."]}}], "GGAs with dispersion forces": [{"method": "BEEF-vdW", "program": "VASP 6.6.1", "values": {"volume": 15.38}, "minus_measured": {"volume": 2.08}, "volume_above_measured_percent": 15.6, "magnetic_order": "antiferromagnetic"}, {"method": "optB86b-vdW", "program": "VASP 6.6.1", "values": {"volume": 13.35, "a": 6.587, "c": 4.307}, "minus_measured": {"volume": 0.05, "a": -0.021, "c": 0.042}, "volume_above_measured_percent": 0.3, "magnetic_order": "antiferromagnetic"}, {"method": "optB88-vdW", "program": "VASP 6.6.1", "values": {"volume": 13.48, "a": 6.61, "c": 4.318}, "minus_measured": {"volume": 0.18, "a": 0.002, "c": 0.053}, "volume_above_measured_percent": 1.3, "magnetic_order": "antiferromagnetic"}, {"method": "PBE+D3", "program": "our DFT code", "caution": "Some of these results are doubtful; see the notes after them.", "values": {"volume": 13.63, "a": 6.596, "c": 4.385}, "minus_measured": {"volume": 0.33, "a": -0.012, "c": 0.12}, "volume_above_measured_percent": 2.5, "magnetic_order": "antiferromagnetic", "vCPU_hours": 1.0, "longest_run": "Our DFT code, PBE+D3 single point (14 atoms, 128 k-points, spin-polarised, light settings): 27 s on 4 vCPUs (Intel Xeon)"}, {"method": "rev-vdW-DF2", "program": "VASP 6.6.1", "values": {"volume": 13.57, "a": 6.608, "c": 4.351}, "minus_measured": {"volume": 0.27, "a": 0.0, "c": 0.086}, "volume_above_measured_percent": 2.0, "magnetic_order": "antiferromagnetic"}, {"method": "revPBE+D3", "program": "our DFT code", "caution": "Some of these results are doubtful; see the notes after them.", "values": {"volume": 13.31, "a": 6.548, "c": 4.345}, "minus_measured": {"volume": 0.01, "a": -0.06, "c": 0.08}, "volume_above_measured_percent": 0.0, "magnetic_order": "antiferromagnetic", "vCPU_hours": 0.78, "longest_run": "Our DFT code, revPBE+D3 relaxation (14 atoms, 48 k-points, spin-polarised, 6 steps): 34 s on 4 vCPUs (Intel Xeon)"}, {"method": "rVV10", "program": "VASP 6.6.1", "values": {"volume": 13.5, "a": 6.644, "c": 4.282}, "minus_measured": {"volume": 0.2, "a": 0.036, "c": 0.017}, "volume_above_measured_percent": 1.5, "magnetic_order": "antiferromagnetic"}, {"method": "vdW-DF-cx", "program": "VASP 6.6.1", "values": {"volume": 13.32, "a": 6.578, "c": 4.311}, "minus_measured": {"volume": 0.02, "a": -0.03, "c": 0.046}, "volume_above_measured_percent": 0.2, "magnetic_order": "antiferromagnetic"}, {"method": "vdW-DF2", "program": "VASP 6.6.1", "values": {"volume": 14.75, "a": 6.751, "c": 4.531}, "minus_measured": {"volume": 1.45, "a": 0.143, "c": 0.266}, "volume_above_measured_percent": 10.9, "magnetic_order": "antiferromagnetic"}, {"method": "vdW-DF3-opt2", "program": "VASP 6.6.1", "values": {"volume": 13.35, "a": 6.595, "c": 4.297}, "minus_measured": {"volume": 0.05, "a": -0.013, "c": 0.032}, "volume_above_measured_percent": 0.4, "magnetic_order": "antiferromagnetic"}], "meta-GGAs": [{"method": "LAK", "program": "VASP 6.6.1", "values": {"volume": 13.51, "a": 6.619, "c": 4.315}, "minus_measured": {"volume": 0.21, "a": 0.011, "c": 0.05}, "volume_above_measured_percent": 1.5, "magnetic_order": "antiferromagnetic"}, {"method": "MS2", "program": "VASP 6.6.1", "values": {"volume": 13.6, "a": 6.613, "c": 4.355}, "minus_measured": {"volume": 0.3, "a": 0.005, "c": 0.09}, "volume_above_measured_percent": 2.3, "magnetic_order": "antiferromagnetic"}, {"method": "revTPSS", "program": "VASP 6.6.1", "values": {"volume": 13.97, "a": 6.63, "c": 4.45}, "minus_measured": {"volume": 0.67, "a": 0.022, "c": 0.185}, "volume_above_measured_percent": 5.0, "magnetic_order": "ferromagnetic, undecided"}, {"method": "r²SCAN", "program": "our DFT code", "values": {"volume": 13.45, "a": 6.588, "c": 4.34}, "minus_measured": {"volume": 0.15, "a": -0.02, "c": 0.075}, "volume_above_measured_percent": 1.1, "magnetic_order": "antiferromagnetic", "vCPU_hours": 1.0, "longest_run": "Our DFT code, r²SCAN relaxation (28 atoms, 36 k-points, spin-polarised, 8 steps): 27 s on 16 vCPUs (AMD EPYC)"}, {"method": "r²SCAN", "program": "VASP 6.6.1", "values": {"volume": 13.45, "a": 6.592, "c": 4.332}, "minus_measured": {"volume": 0.15, "a": -0.016, "c": 0.067}, "volume_above_measured_percent": 1.1, "magnetic_order": "antiferromagnetic"}, {"method": "r²SCAN", "program": "ABINIT 10.8.3", "values": {"volume": 13.63, "a": 6.649, "c": 4.317}, "minus_measured": {"volume": 0.33, "a": 0.041, "c": 0.052}, "volume_above_measured_percent": 2.5, "magnetic_order": "antiferromagnetic"}, {"method": "r²SCAN+D3", "program": "our DFT code", "caution": "Some of these results are doubtful; see the notes after them.", "values": {"volume": 12.93, "a": 6.549, "c": 4.219}, "minus_measured": {"volume": -0.37, "a": -0.059, "c": -0.046}, "volume_above_measured_percent": -2.8, "magnetic_order": "antiferromagnetic", "vCPU_hours": 0.79, "longest_run": "Our DFT code, r²SCAN+D3 single point (14 atoms, 192 k-points, spin-polarised): 38 s on 4 vCPUs (Intel Xeon)"}, {"method": "r²SCAN+D4", "program": "our DFT code", "values": {"volume": 13.22, "a": 6.595, "c": 4.256}, "minus_measured": {"volume": -0.08, "a": -0.013, "c": -0.009}, "volume_above_measured_percent": -0.6, "magnetic_order": "antiferromagnetic", "vCPU_hours": 1.3, "longest_run": "Our DFT code, r²SCAN+D4 relaxation (14 atoms, 128 k-points, 13 steps): 54 s on 16 vCPUs (Intel Xeon)"}, {"method": "r²SCAN+rVV10", "program": "our DFT code", "values": {"volume": 12.73, "a": 6.546, "c": 4.159}, "minus_measured": {"volume": -0.57, "a": -0.062, "c": -0.106}, "volume_above_measured_percent": -4.3, "magnetic_order": "antiferromagnetic", "vCPU_hours": 0.6, "longest_run": "Our DFT code, r²SCAN+rVV10 single point with band energies (14 atoms, 192 k-points, bands at 16 k-points, spin-polarised): 52 s on 4 vCPUs (Intel Xeon Platinum 8259CL)"}, {"method": "SCAN", "program": "VASP 6.6.1", "values": {"volume": 13.14, "a": 6.574, "c": 4.258}, "minus_measured": {"volume": -0.16, "a": -0.034, "c": -0.007}, "volume_above_measured_percent": -1.2, "magnetic_order": "antiferromagnetic"}], "functionals with a Hubbard U": [{"method": "PBE+U", "program": "our DFT code", "values": {"volume": 15.35}, "minus_measured": {"volume": 2.05}, "volume_above_measured_percent": 15.4, "magnetic_order": "antiferromagnetic", "vCPU_hours": 1.3, "longest_run": "Our DFT code, PBE+U relaxation (14 atoms, 48 k-points, spin-polarised, 9 steps): 60 s on 4 vCPUs (Intel Xeon)"}, {"method": "r²SCAN+U+rVV10", "program": "our DFT code", "values": {"volume": 12.66, "a": 6.552, "c": 4.127}, "minus_measured": {"volume": -0.64, "a": -0.056, "c": -0.138}, "volume_above_measured_percent": -4.8, "magnetic_order": "antiferromagnetic", "vCPU_hours": 0.92, "longest_run": "Our DFT code, r²SCAN+U+rVV10 search for the lowest filling of the orbitals (14 atoms, 16 k-points, spin-polarised, light settings): 27 s on 4 vCPUs (AMD EPYC)"}], "hybrid functionals": [{"method": "B3LYP", "program": "our DFT code", "values": {"volume": 15.41}, "minus_measured": {"volume": 2.11}, "volume_above_measured_percent": 15.9, "magnetic_order": "antiferromagnetic, undecided", "vCPU_hours": 6.5, "longest_run": "Our DFT code, B3LYP relaxation (28 atoms, 16 k-points, spin-polarised, 9 steps): 9.8 min on 16 vCPUs (Intel Xeon)"}, {"method": "HSE06", "program": "our DFT code", "values": {"volume": 14.66}, "minus_measured": {"volume": 1.36}, "volume_above_measured_percent": 10.2, "magnetic_order": "antiferromagnetic, undecided", "vCPU_hours": 5.9, "longest_run": "Our DFT code, HSE06 relaxation (28 atoms, 16 k-points, spin-polarised, 8 steps): 6.9 min on 16 vCPUs (Intel Xeon)"}, {"method": "HSE06+D3", "program": "our DFT code", "caution": "Some of these results are doubtful; see the notes after them.", "values": {"volume": 13.02, "a": 6.539, "c": 4.263}, "minus_measured": {"volume": -0.28, "a": -0.069, "c": -0.002}, "volume_above_measured_percent": -2.1, "magnetic_order": "antiferromagnetic", "vCPU_hours": 3.0, "longest_run": "Our DFT code, HSE06+D3 single point (14 atoms, 45 k-points, spin-polarised): 2.1 min on 16 vCPUs (Intel Xeon)"}, {"method": "HSEsol", "program": "our DFT code", "values": {"volume": 13.49, "a": 6.588, "c": 4.349}, "minus_measured": {"volume": 0.19, "a": -0.02, "c": 0.084}, "volume_above_measured_percent": 1.4, "magnetic_order": "antiferromagnetic", "vCPU_hours": 16, "longest_run": "Our DFT code, HSEsol relaxation (28 atoms, 16 k-points, spin-polarised, 12 steps): 24 min on 16 vCPUs (AMD EPYC)"}, {"method": "PBE0", "program": "our DFT code", "values": {"volume": 14.62}, "minus_measured": {"volume": 1.32}, "volume_above_measured_percent": 9.9, "magnetic_order": "antiferromagnetic, undecided", "vCPU_hours": 5.0, "longest_run": "Our DFT code, PBE0 relaxation (28 atoms, 16 k-points, spin-polarised, 8 steps): 3.9 min on 16 vCPUs (AMD EPYC)"}, {"method": "r²SCAN0", "program": "our DFT code", "values": {"volume": 13.32, "a": 6.567, "c": 4.326}, "minus_measured": {"volume": 0.02, "a": -0.041, "c": 0.061}, "volume_above_measured_percent": 0.2, "magnetic_order": "antiferromagnetic", "vCPU_hours": 4.4, "longest_run": "Our DFT code, r²SCAN0 relaxation (28 atoms, 16 k-points, spin-polarised, 7 steps): 4.7 min on 16 vCPUs (AMD EPYC)"}, {"method": "r²SCANh", "program": "our DFT code", "values": {"volume": 13.42, "a": 6.583, "c": 4.335}, "minus_measured": {"volume": 0.12, "a": -0.025, "c": 0.07}, "volume_above_measured_percent": 0.9, "magnetic_order": "antiferromagnetic", "vCPU_hours": 4.4, "longest_run": "Our DFT code, r²SCANh single point (28 atoms, 16 k-points, spin-polarised): 3.3 min on 16 vCPUs (AMD EPYC)"}]}, "without_a_value": [{"methods": ["r²SCAN-L in VASP"], "why": "Our set-up doesn't run it."}, {"methods": ["OFR2 in VASP"], "why": "Our set-up doesn't run it."}], "notes_on_the_results": {"notes": ["The ground states with a U are in r²SCAN+U+rVV10 (U = 1 eV on V and 2.7 eV on Mo) and PBE+U (U = 2.4 eV on V and 4.38 eV on Mo)."], "notes_on_several_methods": [{"methods": ["AM05", "BLYP", "PBE", "PBEsol in our DFT code", "revPBE", "RPBE", "BEEF-vdW", "PBE+U", "B3LYP", "HSE06", "PBE0"], "note": "Its relaxed structure has space group P4/nmm."}, {"methods": ["PBE+D3", "revPBE+D3", "r²SCAN+D3", "HSE06+D3"], "note": "D3's coefficients change steeply with this crystal's size, which may have given it a false cell, energy, modulus or magnetic order."}]}}